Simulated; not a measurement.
{"formula": "PrPt2", "space_group": "Fd-3m", "property": "cell", "units": {"volume": "Å³ per atom", "a": "Å"}, "notes": ["The measured volume is a single paper's, mostly at room temperature, and other papers' can differ from it by 1 or 2%.", "A calculated cell leaves out zero-point and thermal expansion, unless its method names them.", "The starting structure is a measured one from the Crystallography Open Database, with 6 atoms in the primitive cell.", "Our PAW files hold the 4f electrons of Pr in the core, as those of a trivalent ion, so its 4f moments and levels are left out unless a method treats that shell by name.", "A method without structure_from relaxed the crystal itself. Its time sums all of its runs on this crystal, with any search of magnetic orders. A method with structure_from starts from that ground state, whose runs its time leaves out, and so does one with relaxed_again_from, which then relaxes the crystal by its own method. Runs on elements and free atoms, which many crystals share, are mostly left out too. Machines differ, so like runs' times can differ severalfold. K-points are counted before symmetry."], "measured": [{"quantity": "volume", "value": 19.09, "conditions": "at an unlisted temperature", "source": "Cryst. Electr. Field Eff. f-Electron Magn., Proc. 4th Int. Conf. 1981, 13, 1982; COD 1538203"}, {"quantity": "a", "value": 7.709, "conditions": "at an unlisted temperature", "source": "Cryst. Electr. Field Eff. f-Electron Magn., Proc. 4th Int. Conf. 1981, 13, 1982; COD 1538203"}], "calculated": {"learned potentials": [{"method": "MACE-MPA-0 (a learned potential that was trained on PBE), at its own relaxed structure and not DFT's", "program": "UPET 0.3.1; MACE 0.3.16; ASE 3.30", "calculation": "a look by learned potentials", "values": {"volume": 20.06}, "minus_measured": {"volume": 0.97}, "vCPU_hours": 0.2, "longest_run": "The learned potentials MACE-MPA-0, PET-MAD, PET-OMat and PET-OMATPES, relaxation in each (1 atom): 28 s on 4 vCPUs (AMD EPYC)", "time_is_shared_with": ["PET-OMat"]}, {"method": "PET-OMat (a learned potential that was trained on PBE), at its own relaxed structure and not DFT's", "program": "UPET 0.3.1; MACE 0.3.16; ASE 3.30", "calculation": "a look by learned potentials", "values": {"volume": 19.99}, "minus_measured": {"volume": 0.9}, "vCPU_hours": 0.2, "longest_run": "The learned potentials MACE-MPA-0, PET-MAD, PET-OMat and PET-OMATPES, relaxation in each (1 atom): 28 s on 4 vCPUs (AMD EPYC)", "time_is_shared_with": ["MACE-MPA-0"]}], "the local density approximation": [{"method": "LDA", "program": "our DFT code", "values": {"volume": 18.83, "a": 7.673}, "minus_measured": {"volume": -0.26, "a": -0.036}, "volume_above_measured_percent": -1.4, "vCPU_hours": 0.034, "longest_run": "Our DFT code, LDA relaxation (6 atoms, 7×7×7 k-mesh, 4 steps): 5 s on 4 vCPUs (AMD EPYC)"}], "GGAs": [{"method": "AM05", "program": "VASP 6.6.1", "values": {"volume": 19.09, "a": 7.709}, "minus_measured": {"volume": 0.0, "a": 0.0}, "volume_above_measured_percent": 0.0}, {"method": "BLYP", "program": "our DFT code", "values": {"volume": 21.24, "a": 7.988}, "minus_measured": {"volume": 2.15, "a": 0.279}, "volume_above_measured_percent": 11.3, "vCPU_hours": 0.041, "longest_run": "Our DFT code, BLYP relaxation (6 atoms, 7×7×7 k-mesh, 6 steps): 10 s on 4 vCPUs (AMD EPYC)"}, {"method": "PBE", "program": "VASP 6.6.1", "values": {"volume": 20.03, "a": 7.834}, "minus_measured": {"volume": 0.94, "a": 0.125}, "volume_above_measured_percent": 4.9}, {"method": "PBE", "program": "our DFT code", "values": {"volume": 20.06, "a": 7.838}, "minus_measured": {"volume": 0.97, "a": 0.129}, "volume_above_measured_percent": 5.1, "vCPU_hours": 0.052, "longest_run": "Our DFT code, PBE single point with band energies (6 atoms, 7×7×7 k-mesh, bands at 234 k-points): 9 s on 4 vCPUs (AMD EPYC)"}, {"method": "PBEsol", "program": "our DFT code", "values": {"volume": 19.23, "a": 7.728}, "minus_measured": {"volume": 0.14, "a": 0.019}, "volume_above_measured_percent": 0.7, "vCPU_hours": 0.037, "longest_run": "Our DFT code, PBEsol relaxation (6 atoms, 7×7×7 k-mesh, 5 steps): 7 s on 4 vCPUs (AMD EPYC)"}, {"method": "PBEsol", "program": "VASP 6.6.1", "values": {"volume": 19.17, "a": 7.72}, "minus_measured": {"volume": 0.08, "a": 0.011}, "volume_above_measured_percent": 0.4}, {"method": "revPBE", "program": "our DFT code", "values": {"volume": 20.36, "a": 7.877}, "minus_measured": {"volume": 1.27, "a": 0.168}, "volume_above_measured_percent": 6.7, "vCPU_hours": 0.037, "longest_run": "Our DFT code, revPBE relaxation (6 atoms, 7×7×7 k-mesh, 5 steps): 7 s on 4 vCPUs (AMD EPYC)"}, {"method": "RPBE", "program": "our DFT code", "values": {"volume": 20.48, "a": 7.892}, "minus_measured": {"volume": 1.39, "a": 0.183}, "volume_above_measured_percent": 7.3, "vCPU_hours": 0.038, "longest_run": "Our DFT code, RPBE relaxation (6 atoms, 7×7×7 k-mesh, 6 steps): 8 s on 4 vCPUs (AMD EPYC)"}], "GGAs with dispersion forces": [{"method": "BEEF-vdW", "program": "VASP 6.6.1", "values": {"volume": 20.41, "a": 7.882}, "minus_measured": {"volume": 1.32, "a": 0.173}, "volume_above_measured_percent": 6.9}, {"method": "optB86b-vdW", "program": "VASP 6.6.1", "values": {"volume": 19.61, "a": 7.779}, "minus_measured": {"volume": 0.52, "a": 0.07}, "volume_above_measured_percent": 2.7}, {"method": "optB88-vdW", "program": "VASP 6.6.1", "values": {"volume": 20.05, "a": 7.837}, "minus_measured": {"volume": 0.96, "a": 0.128}, "volume_above_measured_percent": 5.0}, {"method": "PBE+D3", "program": "our DFT code", "values": {"volume": 19.4, "a": 7.75}, "minus_measured": {"volume": 0.31, "a": 0.041}, "volume_above_measured_percent": 1.6, "vCPU_hours": 0.036, "longest_run": "Our DFT code, PBE+D3 relaxation (6 atoms, 7×7×7 k-mesh, 5 steps): 7 s on 4 vCPUs (AMD EPYC)"}, {"method": "rev-vdW-DF2", "program": "VASP 6.6.1", "values": {"volume": 19.66, "a": 7.785}, "minus_measured": {"volume": 0.57, "a": 0.076}, "volume_above_measured_percent": 3.0}, {"method": "revPBE+D3", "program": "our DFT code", "values": {"volume": 19.13, "a": 7.715}, "minus_measured": {"volume": 0.04, "a": 0.006}, "volume_above_measured_percent": 0.2, "vCPU_hours": 0.038, "longest_run": "Our DFT code, revPBE+D3 relaxation (6 atoms, 7×7×7 k-mesh, 5 steps): 9 s on 4 vCPUs (AMD EPYC)"}, {"method": "rVV10", "program": "VASP 6.6.1", "values": {"volume": 20.69, "a": 7.919}, "minus_measured": {"volume": 1.6, "a": 0.21}, "volume_above_measured_percent": 8.4}, {"method": "vdW-DF-cx", "program": "VASP 6.6.1", "values": {"volume": 19.31, "a": 7.739}, "minus_measured": {"volume": 0.22, "a": 0.03}, "volume_above_measured_percent": 1.2}, {"method": "vdW-DF2", "program": "VASP 6.6.1", "values": {"volume": 22.03, "a": 8.086}, "minus_measured": {"volume": 2.94, "a": 0.377}, "volume_above_measured_percent": 15.4}, {"method": "vdW-DF3-opt2", "program": "VASP 6.6.1", "values": {"volume": 19.59, "a": 7.776}, "minus_measured": {"volume": 0.5, "a": 0.067}, "volume_above_measured_percent": 2.6}], "meta-GGAs": [{"method": "LAK", "program": "VASP 6.6.1", "values": {"volume": 20.58, "a": 7.904}, "minus_measured": {"volume": 1.49, "a": 0.195}, "volume_above_measured_percent": 7.8}, {"method": "MS2", "program": "VASP 6.6.1", "values": {"volume": 19.09, "a": 7.709}, "minus_measured": {"volume": 0.0, "a": 0.0}, "volume_above_measured_percent": 0.0}, {"method": "OFR2", "program": "VASP 6.6.1", "values": {"volume": 19.3, "a": 7.737}, "minus_measured": {"volume": 0.21, "a": 0.028}, "volume_above_measured_percent": 1.1}, {"method": "revTPSS", "program": "VASP 6.6.1", "values": {"volume": 19.23, "a": 7.728}, "minus_measured": {"volume": 0.14, "a": 0.019}, "volume_above_measured_percent": 0.8}, {"method": "r²SCAN", "program": "our DFT code", "values": {"volume": 19.69, "a": 7.79}, "minus_measured": {"volume": 0.6, "a": 0.081}, "volume_above_measured_percent": 3.2}, {"method": "r²SCAN", "program": "VASP 6.6.1", "values": {"volume": 19.66, "a": 7.785}, "minus_measured": {"volume": 0.57, "a": 0.076}, "volume_above_measured_percent": 3.0}, {"method": "r²SCAN+D3", "program": "our DFT code", "values": {"volume": 19.4, "a": 7.751}, "minus_measured": {"volume": 0.31, "a": 0.042}, "volume_above_measured_percent": 1.6, "vCPU_hours": 0.044, "longest_run": "Our DFT code, r²SCAN+D3 single point (6 atoms, 4×4×4 k-mesh, spin-polarised): 5 s on 4 vCPUs (AMD EPYC)"}, {"method": "r²SCAN+D4", "program": "our DFT code", "values": {"volume": 19.53, "a": 7.768}, "minus_measured": {"volume": 0.44, "a": 0.059}, "volume_above_measured_percent": 2.3, "vCPU_hours": 0.061, "longest_run": "Our DFT code, r²SCAN+D4 single point with band energies (6 atoms, 7×7×7 k-mesh, bands at 234 k-points): 8 s on 4 vCPUs (AMD EPYC)"}, {"method": "r²SCAN+rVV10", "program": "our DFT code", "values": {"volume": 19.44, "a": 7.756}, "minus_measured": {"volume": 0.35, "a": 0.047}, "volume_above_measured_percent": 1.9}, {"method": "r²SCAN-L", "program": "VASP 6.6.1", "values": {"volume": 20.07, "a": 7.839}, "minus_measured": {"volume": 0.98, "a": 0.13}, "volume_above_measured_percent": 5.1}, {"method": "SCAN", "program": "VASP 6.6.1", "values": {"volume": 19.15, "a": 7.717}, "minus_measured": {"volume": 0.06, "a": 0.008}, "volume_above_measured_percent": 0.3}], "hybrid functionals": [{"method": "B3LYP", "program": "our DFT code", "values": {"volume": 20.6, "a": 7.907}, "minus_measured": {"volume": 1.51, "a": 0.198}, "volume_above_measured_percent": 7.9, "vCPU_hours": 0.96, "longest_run": "Our DFT code, B3LYP relaxation (6 atoms, 5×5×5 k-mesh, 5 steps): 67 s on 16 vCPUs (AMD EPYC)"}, {"method": "HSE06", "program": "our DFT code", "values": {"volume": 19.55, "a": 7.771}, "minus_measured": {"volume": 0.46, "a": 0.062}, "volume_above_measured_percent": 2.4, "vCPU_hours": 0.96, "longest_run": "Our DFT code, HSE06 relaxation (6 atoms, 5×5×5 k-mesh, 4 steps): 58 s on 16 vCPUs (Intel Xeon)"}, {"method": "HSE06+D3", "program": "our DFT code", "values": {"volume": 18.66, "a": 7.65}, "minus_measured": {"volume": -0.43, "a": -0.059}, "volume_above_measured_percent": -2.3, "vCPU_hours": 1.0, "longest_run": "Our DFT code, HSE06+D3 relaxation (6 atoms, 5×5×5 k-mesh, 5 steps): 97 s on 16 vCPUs (Intel Xeon)"}, {"method": "HSEsol", "program": "our DFT code", "values": {"volume": 19.05, "a": 7.704}, "minus_measured": {"volume": -0.04, "a": -0.005}, "volume_above_measured_percent": -0.2, "vCPU_hours": 1.1, "longest_run": "Our DFT code, HSEsol relaxation (6 atoms, 5×5×5 k-mesh, 5 steps): 91 s on 16 vCPUs (Intel Xeon)"}, {"method": "PBE0", "program": "our DFT code", "values": {"volume": 19.56, "a": 7.772}, "minus_measured": {"volume": 0.47, "a": 0.063}, "volume_above_measured_percent": 2.5, "vCPU_hours": 0.89, "longest_run": "Our DFT code, PBE0 single point (6 atoms, 5×5×5 k-mesh, spin-polarised): 76 s on 16 vCPUs (AMD EPYC)"}, {"method": "r²SCAN0", "program": "our DFT code", "values": {"volume": 19.38, "a": 7.748}, "minus_measured": {"volume": 0.29, "a": 0.039}, "volume_above_measured_percent": 1.5, "vCPU_hours": 1.2, "longest_run": "Our DFT code, r²SCAN0 single point (6 atoms, 5×5×5 k-mesh, spin-polarised): 89 s on 16 vCPUs (Intel Xeon)"}, {"method": "r²SCANh", "program": "our DFT code", "values": {"volume": 19.56, "a": 7.773}, "minus_measured": {"volume": 0.47, "a": 0.064}, "volume_above_measured_percent": 2.5, "vCPU_hours": 0.89, "longest_run": "Our DFT code, r²SCANh single point (6 atoms, 5×5×5 k-mesh, spin-polarised): 64 s on 16 vCPUs (Intel Xeon)"}]}, "without_a_value": [{"methods": ["HSE06 in VASP"], "why": "Our set-up doesn't run it."}, {"methods": ["r²SCAN in ABINIT"], "why": "Our set-up doesn't run it."}]}